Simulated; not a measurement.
{"formula": "YbFe2O4", "space_group": "R-3m", "property": "magnetic order and moments", "units": {}, "notes": ["A real order can be non-collinear, or repeat over a longer distance than any of the few arrangements that are calculated.", "The measured volume is a single paper's, mostly at room temperature, and other papers' can differ from it by 1 or 2%.", "The starting structure is a measured one from the Crystallography Open Database, with 7 atoms in the primitive cell.", "The ground states with a U are in r²SCAN+U (U = 2.5 eV on Fe) and PBE+U (U = 3.5 eV on Fe).", "Each ground state has the lowest of a few collinear magnetic orders, which needn't be the real crystal's.", "A method without structure_from relaxed the crystal itself. Its time sums all of its runs on this crystal, with any search of magnetic orders. A method with structure_from starts from that ground state, whose runs its time leaves out, and so does one with relaxed_again_from, which then relaxes the crystal by its own method. Runs on elements and free atoms, which many crystals share, are mostly left out too. Machines differ, so like runs' times can differ severalfold. K-points are counted before symmetry."], "notes_on_several_methods": [{"methods": ["LDA, among collinear orders", "BLYP, among collinear orders", "PBE, among collinear orders", "PBEsol, among collinear orders", "revPBE, among collinear orders", "RPBE, among collinear orders", "optB88-vdW, among collinear orders", "PBE+D3, among collinear orders", "revPBE+D3, among collinear orders", "vdW-DF-cx, among collinear orders", "vdW-DF2, among collinear orders", "r²SCAN+D3, among collinear orders", "r²SCAN+D4, among collinear orders", "r²SCAN+rVV10, among collinear orders", "r²SCAN, among collinear orders"], "note": "The ground state's runs didn't search the filling of the open d or f shell, so a state of lower energy, perhaps with a gap, may have been missed."}], "measured": [{"quantity": "magnetic order of Fe", "value": "ferrimagnetic", "conditions": "of the Fe moments, by magnetisation measurements, on a single crystal", "source": "Yoshii et al., Journal of Physics Conference Series, 2013"}], "calculated": {"the local density approximation": [{"method": "LDA, among collinear orders", "program": "our DFT code", "qualified_as": {"magnetic order of Fe": "undecided"}, "values": {"magnetic order of Fe": "ferrimagnetic"}, "volume_above_measured_percent": -7.7, "vCPU_hours": 23, "longest_run": "Our DFT code, LDA single point (14 atoms, 630 k-points, spin-polarised): 17 min on 16 vCPUs (AMD EPYC)"}], "GGAs": [{"method": "BLYP, among collinear orders", "program": "our DFT code", "values": {"magnetic order of Fe": "ferrimagnetic"}, "volume_above_measured_percent": 4.4, "vCPU_hours": 53, "longest_run": "Our DFT code, BLYP single point with band energies (14 atoms, 588 k-points, bands at 341 k-points, spin-polarised): 99 min on 16 vCPUs (AMD EPYC)"}, {"method": "PBE, among collinear orders", "program": "our DFT code", "values": {"magnetic order of Fe": "ferrimagnetic"}, "volume_above_measured_percent": 1.1, "vCPU_hours": 19, "longest_run": "Our DFT code, PBE relaxation (14 atoms, 225 k-points, spin-polarised, 7 steps): 11 min on 16 vCPUs (AMD EPYC)"}, {"method": "PBEsol, among collinear orders", "program": "our DFT code", "qualified_as": {"magnetic order of Fe": "undecided"}, "values": {"magnetic order of Fe": "ferrimagnetic"}, "volume_above_measured_percent": -3.4, "vCPU_hours": 21, "longest_run": "Our DFT code, PBEsol relaxation (14 atoms, 240 k-points, spin-polarised, 12 steps): 17 min on 16 vCPUs (AMD EPYC)"}, {"method": "revPBE, among collinear orders", "program": "our DFT code", "values": {"magnetic order of Fe": "ferrimagnetic"}, "volume_above_measured_percent": 3.7, "vCPU_hours": 15, "longest_run": "Our DFT code, revPBE relaxation (14 atoms, 225 k-points, spin-polarised, 7 steps): 9.7 min on 16 vCPUs (AMD EPYC)"}, {"method": "RPBE, among collinear orders", "program": "our DFT code", "values": {"magnetic order of Fe": "ferrimagnetic"}, "volume_above_measured_percent": 4.6, "vCPU_hours": 9.3, "longest_run": "Our DFT code, RPBE single point, with its SCF unconverged (14 atoms, 128 k-points, spin-polarised, light settings): 9.0 min on 4 vCPUs (Intel Xeon)"}], "GGAs with dispersion forces": [{"method": "optB88-vdW, among collinear orders", "program": "VASP 6.6.1", "values": {"magnetic order of Fe": "antiferromagnetic"}, "volume_above_measured_percent": 0.0}, {"method": "PBE+D3, among collinear orders", "program": "our DFT code", "caution": "Some of these results are doubtful; see the notes after them.", "values": {"magnetic order of Fe": "ferrimagnetic"}, "volume_above_measured_percent": -0.7, "vCPU_hours": 21, "longest_run": "Our DFT code, PBE+D3 single point, with its SCF unconverged (14 atoms, 196 k-points, spin-polarised, light settings): 12 min on 4 vCPUs (Intel Xeon)", "notes_on_the_results": {"notes": ["D3's coefficients change steeply with this crystal's size, which may have given it a false cell, energy, modulus or magnetic order."]}}, {"method": "revPBE+D3, among collinear orders", "program": "our DFT code", "caution": "Some of these results are doubtful; see the notes after them.", "values": {"magnetic order of Fe": "ferrimagnetic"}, "volume_above_measured_percent": 0.1, "vCPU_hours": 36, "longest_run": "Our DFT code, revPBE+D3 relaxation (14 atoms, 588 k-points, spin-polarised, 9 steps): 36 min on 32 vCPUs (AMD EPYC)", "notes_on_the_results": {"notes": ["D3's coefficients change steeply with this crystal's size, which may have given it a false cell, energy, modulus or magnetic order."]}}, {"method": "vdW-DF-cx, among collinear orders", "program": "VASP 6.6.1", "values": {"magnetic order of Fe": "antiferromagnetic"}, "volume_above_measured_percent": -1.2}, {"method": "vdW-DF2, among collinear orders", "program": "VASP 6.6.1", "values": {"magnetic order of Fe": "antiferromagnetic"}, "volume_above_measured_percent": 8.3}], "meta-GGAs": [{"method": "r²SCAN+D3, among collinear orders", "program": "our DFT code", "qualified_as": {"magnetic order of Fe": "undecided"}, "notes": ["In our tests, without D3, r²SCAN made most magnetic metals' net moments too large, a few by over half. A weak moment can be several times too large, and even a large one may not be real."], "values": {"magnetic order of Fe": "antiferromagnetic"}, "volume_above_measured_percent": -2.0, "vCPU_hours": 44, "longest_run": "Our DFT code, r²SCAN+D3 relaxation (14 atoms, 240 k-points, spin-polarised, 7 steps): 26 min on 16 vCPUs (AMD EPYC)"}, {"method": "r²SCAN+D4, among collinear orders", "program": "our DFT code", "qualified_as": {"magnetic order of Fe": "undecided"}, "notes": ["In our tests, without D4, r²SCAN made most magnetic metals' net moments too large, a few by over half. A weak moment can be several times too large, and even a large one may not be real."], "values": {"magnetic order of Fe": "antiferromagnetic"}, "volume_above_measured_percent": -2.0, "vCPU_hours": 36, "longest_run": "Our DFT code, r²SCAN+D4 relaxation (14 atoms, 588 k-points, spin-polarised, 2 steps): 14 min on 32 vCPUs (Intel Xeon)"}, {"method": "r²SCAN+rVV10, among collinear orders", "program": "our DFT code", "qualified_as": {"magnetic order of Fe": "undecided"}, "notes": ["In our tests, without rVV10, r²SCAN made most magnetic metals' net moments too large, a few by over half. A weak moment can be several times too large, and even a large one may not be real."], "values": {"magnetic order of Fe": "ferrimagnetic"}, "volume_above_measured_percent": -2.2, "vCPU_hours": 107, "longest_run": "Our DFT code, r²SCAN+rVV10 relaxation (14 atoms, 540 k-points, spin-polarised, 6 steps): 41 min on 32 vCPUs (AMD EPYC)"}, {"method": "r²SCAN, among collinear orders", "program": "our DFT code", "qualified_as": {"magnetic order of Fe": "undecided"}, "notes": ["In our tests r²SCAN made most magnetic metals' net moments too large, a few by over half. A weak moment can be several times too large, and even a large one may not be real."], "values": {"magnetic order of Fe": "ferrimagnetic"}, "volume_above_measured_percent": -1.2, "vCPU_hours": 59, "longest_run": "Our DFT code, r²SCAN relaxation (14 atoms, 240 k-points, spin-polarised, 8 steps): 22 min on 16 vCPUs (AMD EPYC)"}], "functionals with a Hubbard U": [{"method": "PBE+U, among collinear orders", "program": "our DFT code", "qualified_as": {"magnetic order of Fe": "undecided"}, "values": {"magnetic order of Fe": "ferrimagnetic"}, "volume_above_measured_percent": 3.7, "vCPU_hours": 122, "longest_run": "Our DFT code, PBE+U relaxation (14 atoms, 216 k-points, spin-polarised, 18 steps): 66 min on 16 vCPUs (AMD EPYC)", "notes_on_the_results": {"notes": ["Its relaxed structure has space group Cm, to within 0.1 Å."]}}, {"method": "r²SCAN+U, among collinear orders", "program": "our DFT code", "qualified_as": {"magnetic order of Fe": "its energy against the other sort of order wasn't established"}, "values": {"magnetic order of Fe": "ferrimagnetic"}, "volume_above_measured_percent": 0.9, "vCPU_hours": 110, "longest_run": "Our DFT code, r²SCAN+U relaxation (14 atoms, 216 k-points, spin-polarised, 10 steps): 54 min on 16 vCPUs (Intel Xeon)", "notes_on_the_results": {"notes": ["Its relaxed structure has space group C2/m."]}}], "hybrid functionals": [{"method": "B3LYP, among a few collinear orders from r²SCAN's search", "program": "our DFT code", "qualified_as": {"magnetic order of Fe": "undecided"}, "values": {"magnetic order of Fe": "ferrimagnetic"}, "volume_above_measured_percent": 1.5, "vCPU_hours": 107, "longest_run": "Our DFT code, B3LYP relaxation (14 atoms, 100 k-points, spin-polarised, 7 steps): 64 min on 16 vCPUs (Intel Xeon)"}, {"method": "HSE06+D3, among a few collinear orders from r²SCAN's search", "program": "our DFT code", "qualified_as": {"magnetic order of Fe": "undecided"}, "caution": "Some of these results are doubtful; see the notes after them.", "values": {"magnetic order of Fe": "ferrimagnetic"}, "volume_above_measured_percent": -2.1, "vCPU_hours": 439, "longest_run": "Our DFT code, HSE06+D3 relaxation (14 atoms, 98 k-points, spin-polarised, 10 steps): 3.6 h on 16 vCPUs (Intel Xeon)", "notes_on_the_results": {"notes": ["Its relaxed structure has space group P2/m.", "D3's coefficients change steeply with this crystal's size, which may have given it a false cell, energy, modulus or magnetic order."]}}]}, "without_a_value": [{"methods": ["HSE06 in our DFT code", "HSEsol in our DFT code", "PBE0 in our DFT code", "r²SCANh in our DFT code", "AM05 in VASP", "BEEF-vdW in VASP", "rev-vdW-DF2 in VASP", "optB86b-vdW in VASP", "vdW-DF3-opt2 in VASP", "rVV10 in VASP", "revTPSS in VASP"], "why": "It gave no result. The electrons did not reach self-consistency."}, {"methods": ["LAK in VASP", "r²SCAN in VASP", "MS2 in VASP"], "why": "It gave no result. It was stopped before it finished."}, {"methods": ["SCAN in VASP"], "why": "Our set-up doesn't run it."}, {"methods": ["OFR2 in VASP"], "why": "Our set-up doesn't run it."}]}